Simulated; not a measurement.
{"formula": "LiF", "space_group": "Fm-3m", "property": "cell", "units": {"volume": "Å³ per atom", "a": "Å"}, "notes": ["The measured volume is a single paper's, mostly at room temperature, and other papers' can differ from it by 1 or 2%.", "A calculated cell leaves out zero-point and thermal expansion, unless its method names them.", "The starting structure is a measured one from the Crystallography Open Database, with 2 atoms in the primitive cell.", "A method without structure_from relaxed the crystal itself. Its time sums all of its runs on this crystal, with any search of magnetic orders. A method with structure_from starts from that ground state, whose runs its time leaves out, and so does one with relaxed_again_from, which then relaxes the crystal by its own method. Runs on elements and free atoms, which many crystals share, are mostly left out too. Machines differ, so like runs' times can differ severalfold. K-points are counted before symmetry."], "measured": [{"quantity": "volume", "value": 8.17, "conditions": "at an unlisted temperature", "source": "Ott, Zeitschrift für Kristallographie, 1926; COD 1010990", "remark": "Cells that old were often given in kX units, and so may be 0.2% too short."}, {"quantity": "a", "value": 4.028, "conditions": "at an unlisted temperature", "source": "Ott, Zeitschrift für Kristallographie, 1926; COD 1010990"}], "calculated": {"learned potentials": [{"method": "MACE-MPA-0 (a learned potential that was trained on PBE), at its own relaxed structure and not DFT's", "program": "UPET 0.3.1; MACE 0.3.16; ASE 3.30", "calculation": "a look by learned potentials", "values": {"volume": 8.61}, "minus_measured": {"volume": 0.44}, "vCPU_hours": 0.55, "longest_run": "The learned potentials MACE-MPA-0, PET-MAD, PET-OMat and PET-OMATPES, relaxation in each (32 atoms): 2.7 min on 4 vCPUs (AMD EPYC)", "time_is_shared_with": ["PET-MAD", "PET-OMATPES", "PET-OMat"]}, {"method": "PET-MAD (a learned potential that was trained on r²SCAN), at its own relaxed structure and not DFT's", "program": "UPET 0.3.1; MACE 0.3.16; ASE 3.30", "calculation": "a look by learned potentials", "values": {"volume": 8.03}, "minus_measured": {"volume": -0.14}, "vCPU_hours": 0.55, "longest_run": "The learned potentials MACE-MPA-0, PET-MAD, PET-OMat and PET-OMATPES, relaxation in each (32 atoms): 2.7 min on 4 vCPUs (AMD EPYC)", "time_is_shared_with": ["PET-OMATPES", "PET-OMat", "MACE-MPA-0"]}, {"method": "PET-OMat (a learned potential that was trained on PBE), at its own relaxed structure and not DFT's", "program": "UPET 0.3.1; MACE 0.3.16; ASE 3.30", "calculation": "a look by learned potentials", "values": {"volume": 8.37}, "minus_measured": {"volume": 0.2}, "vCPU_hours": 0.55, "longest_run": "The learned potentials MACE-MPA-0, PET-MAD, PET-OMat and PET-OMATPES, relaxation in each (32 atoms): 2.7 min on 4 vCPUs (AMD EPYC)", "time_is_shared_with": ["PET-MAD", "PET-OMATPES", "MACE-MPA-0"]}, {"method": "PET-OMATPES (a learned potential that was trained on r²SCAN), at its own relaxed structure and not DFT's", "program": "UPET 0.3.1; MACE 0.3.16; ASE 3.30", "calculation": "a look by learned potentials", "values": {"volume": 7.82}, "minus_measured": {"volume": -0.35}, "vCPU_hours": 0.55, "longest_run": "The learned potentials MACE-MPA-0, PET-MAD, PET-OMat and PET-OMATPES, relaxation in each (32 atoms): 2.7 min on 4 vCPUs (AMD EPYC)", "time_is_shared_with": ["PET-MAD", "PET-OMat", "MACE-MPA-0"]}], "the local density approximation": [{"method": "LDA", "program": "our DFT code", "values": {"volume": 7.47, "a": 3.909}, "minus_measured": {"volume": -0.7, "a": -0.119}, "volume_above_measured_percent": -8.6, "vCPU_hours": 0.0067, "longest_run": "Our DFT code, LDA single point (2 atoms, 8×8×8 k-mesh, spin-polarised): 2 s on 4 vCPUs (Intel Xeon)"}], "GGAs": [{"method": "AM05", "program": "VASP 6.6.1", "values": {"volume": 8.24, "a": 4.039}, "minus_measured": {"volume": 0.07, "a": 0.011}, "volume_above_measured_percent": 0.8}, {"method": "BLYP", "program": "our DFT code", "values": {"volume": 8.51, "a": 4.083}, "minus_measured": {"volume": 0.34, "a": 0.055}, "volume_above_measured_percent": 4.2, "vCPU_hours": 0.0089, "longest_run": "Our DFT code, BLYP relaxation (2 atoms, 8×8×8 k-mesh, 5 steps): 3 s on 4 vCPUs (Intel Xeon)"}, {"method": "PBE", "program": "VASP 6.6.1", "values": {"volume": 8.41, "a": 4.067}, "minus_measured": {"volume": 0.24, "a": 0.039}, "volume_above_measured_percent": 2.9}, {"method": "PBE", "program": "our DFT code", "values": {"volume": 8.42, "a": 4.068}, "minus_measured": {"volume": 0.25, "a": 0.04}, "volume_above_measured_percent": 3.0, "vCPU_hours": 0.014, "longest_run": "Our DFT code, PBE relaxation (2 atoms, 8×8×8 k-mesh, 5 steps): 4 s on 4 vCPUs (Intel Xeon)"}, {"method": "PBEsol", "program": "our DFT code", "values": {"volume": 8.04, "a": 4.007}, "minus_measured": {"volume": -0.13, "a": -0.021}, "volume_above_measured_percent": -1.5, "vCPU_hours": 0.0089, "longest_run": "Our DFT code, PBEsol single point (2 atoms, 8×8×8 k-mesh, spin-polarised): 3 s on 4 vCPUs (Intel Xeon)"}, {"method": "PBEsol", "program": "VASP 6.6.1", "values": {"volume": 8.05, "a": 4.008}, "minus_measured": {"volume": -0.12, "a": -0.02}, "volume_above_measured_percent": -1.5}, {"method": "revPBE", "program": "our DFT code", "values": {"volume": 8.89, "a": 4.144}, "minus_measured": {"volume": 0.72, "a": 0.116}, "volume_above_measured_percent": 8.9, "vCPU_hours": 0.0078, "longest_run": "Our DFT code, revPBE relaxation (2 atoms, 8×8×8 k-mesh, 5 steps): 3 s on 4 vCPUs (Intel Xeon)"}, {"method": "RPBE", "program": "our DFT code", "values": {"volume": 8.98, "a": 4.158}, "minus_measured": {"volume": 0.81, "a": 0.13}, "volume_above_measured_percent": 10.0, "vCPU_hours": 0.0078, "longest_run": "Our DFT code, RPBE relaxation (2 atoms, 8×8×8 k-mesh, 5 steps): 3 s on 4 vCPUs (Intel Xeon)"}, {"method": "PBEsol, at 300 K with vibrations, on the crystal relaxed again in that", "program": "Our DFT code; the learned potential PET-OMAD; the learned potential PET-MAD; the learned potential PET-OMat", "relaxed_again_from": "r²SCAN", "calculation": "quasi-harmonic phonons", "notes": ["Learned potentials only chose its wavevectors and screened its stability."], "values": {"volume": 8.42}, "details": {"volume": "and 8.04 without them"}, "minus_measured": {"volume": 0.25}, "vCPU_hours": 0.14, "longest_run": "Our DFT code, PBEsol single point (8 atoms, 128 k-points): 13 s on 4 vCPUs (Intel Xeon)"}], "GGAs with dispersion forces": [{"method": "BEEF-vdW", "program": "VASP 6.6.1", "values": {"volume": 8.54, "a": 4.087}, "minus_measured": {"volume": 0.37, "a": 0.059}, "volume_above_measured_percent": 4.5}, {"method": "optB86b-vdW", "program": "VASP 6.6.1", "values": {"volume": 8.18, "a": 4.03}, "minus_measured": {"volume": 0.01, "a": 0.002}, "volume_above_measured_percent": 0.1}, {"method": "optB88-vdW", "program": "VASP 6.6.1", "values": {"volume": 8.15, "a": 4.025}, "minus_measured": {"volume": -0.02, "a": -0.003}, "volume_above_measured_percent": -0.2}, {"method": "PBE+D3", "program": "our DFT code", "values": {"volume": 8.0, "a": 4}, "minus_measured": {"volume": -0.17, "a": -0.028}, "volume_above_measured_percent": -2.1, "vCPU_hours": 0.021, "longest_run": "Our DFT code, PBE+D3 relaxation (2 atoms, 8×8×8 k-mesh, 4 steps): 6 s on 4 vCPUs (Intel Xeon)"}, {"method": "rev-vdW-DF2", "program": "VASP 6.6.1", "values": {"volume": 8.2, "a": 4.033}, "minus_measured": {"volume": 0.03, "a": 0.005}, "volume_above_measured_percent": 0.4}, {"method": "revPBE+D3", "program": "our DFT code", "values": {"volume": 8.02, "a": 4.003}, "minus_measured": {"volume": -0.15, "a": -0.025}, "volume_above_measured_percent": -1.8, "vCPU_hours": 0.0089, "longest_run": "Our DFT code, revPBE+D3 single point (2 atoms, 8×8×8 k-mesh, spin-polarised): 2 s on 4 vCPUs (Intel Xeon)"}, {"method": "rVV10", "program": "VASP 6.6.1", "values": {"volume": 8.19, "a": 4.031}, "minus_measured": {"volume": 0.02, "a": 0.003}, "volume_above_measured_percent": 0.3}, {"method": "vdW-DF-cx", "program": "VASP 6.6.1", "values": {"volume": 8.3, "a": 4.05}, "minus_measured": {"volume": 0.13, "a": 0.022}, "volume_above_measured_percent": 1.6}, {"method": "vdW-DF2", "program": "VASP 6.6.1", "values": {"volume": 8.45, "a": 4.074}, "minus_measured": {"volume": 0.28, "a": 0.046}, "volume_above_measured_percent": 3.5}, {"method": "vdW-DF3-opt2", "program": "VASP 6.6.1", "values": {"volume": 8.09, "a": 4.014}, "minus_measured": {"volume": -0.08, "a": -0.014}, "volume_above_measured_percent": -1.0}], "meta-GGAs": [{"method": "LAK", "program": "VASP 6.6.1", "values": {"volume": 7.97, "a": 3.995}, "minus_measured": {"volume": -0.2, "a": -0.033}, "volume_above_measured_percent": -2.4}, {"method": "MS2", "program": "VASP 6.6.1", "values": {"volume": 7.92, "a": 3.987}, "minus_measured": {"volume": -0.25, "a": -0.041}, "volume_above_measured_percent": -3.0}, {"method": "r²SCAN", "program": "our DFT code", "values": {"volume": 7.94, "a": 3.99}, "minus_measured": {"volume": -0.23, "a": -0.038}, "volume_above_measured_percent": -2.8, "vCPU_hours": 0.0067, "longest_run": "Our DFT code, r²SCAN relaxation (2 atoms, 8×8×8 k-mesh, 4 steps): 2 s on 4 vCPUs (Intel Xeon)"}, {"method": "r²SCAN", "program": "VASP 6.6.1", "values": {"volume": 7.94, "a": 3.99}, "minus_measured": {"volume": -0.23, "a": -0.038}, "volume_above_measured_percent": -2.8}, {"method": "r²SCAN", "program": "ABINIT 10.8.3", "values": {"volume": 8.0, "a": 4}, "minus_measured": {"volume": -0.17, "a": -0.028}, "volume_above_measured_percent": -2.0}, {"method": "r²SCAN+D3", "program": "our DFT code", "values": {"volume": 7.76, "a": 3.959}, "minus_measured": {"volume": -0.41, "a": -0.069}, "volume_above_measured_percent": -5.0, "vCPU_hours": 0.014, "longest_run": "Our DFT code, r²SCAN+D3 relaxation (2 atoms, 8×8×8 k-mesh, 5 steps): 4 s on 4 vCPUs (Intel Xeon)"}, {"method": "r²SCAN+D4", "program": "our DFT code", "values": {"volume": 7.88, "a": 3.981}, "minus_measured": {"volume": -0.29, "a": -0.047}, "volume_above_measured_percent": -3.5, "vCPU_hours": 0.012, "longest_run": "Our DFT code, r²SCAN+D4 relaxation (2 atoms, 8×8×8 k-mesh, 5 steps): 5 s on 4 vCPUs (Intel Xeon)"}, {"method": "r²SCAN+rVV10", "program": "our DFT code", "values": {"volume": 7.84, "a": 3.974}, "minus_measured": {"volume": -0.33, "a": -0.054}, "volume_above_measured_percent": -4.0, "vCPU_hours": 0.016, "longest_run": "Our DFT code, r²SCAN+rVV10 relaxation (2 atoms, 8×8×8 k-mesh, 5 steps): 5 s on 4 vCPUs (Intel Xeon)"}, {"method": "SCAN", "program": "VASP 6.6.1", "values": {"volume": 7.92, "a": 3.986}, "minus_measured": {"volume": -0.25, "a": -0.042}, "volume_above_measured_percent": -3.1}, {"method": "r²SCAN, at 300 K with vibrations", "program": "Our DFT code; the learned potential PET-OMAD; the learned potential PET-MAD; the learned potential PET-OMat", "structure_from": "r²SCAN", "calculation": "quasi-harmonic phonons", "notes": ["Learned potentials only chose its wavevectors and screened its stability."], "values": {"volume": 8.28}, "details": {"volume": "and 7.94 without them"}, "minus_measured": {"volume": 0.11}, "vCPU_hours": 0.24, "longest_run": "Our DFT code, r²SCAN single point (8 atoms, 160 k-points): 21 s on 4 vCPUs (Intel Xeon)"}], "hybrid functionals": [{"method": "B3LYP", "program": "our DFT code", "values": {"volume": 8.14, "a": 4.023}, "minus_measured": {"volume": -0.03, "a": -0.005}, "volume_above_measured_percent": -0.4, "vCPU_hours": 0.047, "longest_run": "Our DFT code, B3LYP single point with band energies (2 atoms, 7×7×7 k-mesh, bands at 1 k-point): 5 s on 16 vCPUs (Intel Xeon)"}, {"method": "HSE06", "program": "our DFT code", "values": {"volume": 8.06, "a": 4.011}, "minus_measured": {"volume": -0.11, "a": -0.017}, "volume_above_measured_percent": -1.3, "vCPU_hours": 0.037, "longest_run": "Our DFT code, r²SCAN single point with band energies (2 atoms, 8×8×8 k-mesh, bands at 132 k-points): 4 s on 4 vCPUs (Intel Xeon)"}, {"method": "HSE06", "program": "VASP 6.6.1", "values": {"volume": 8.06, "a": 4.01}, "minus_measured": {"volume": -0.11, "a": -0.018}, "volume_above_measured_percent": -1.3}, {"method": "HSE06+D3", "program": "our DFT code", "values": {"volume": 7.63, "a": 3.937}, "minus_measured": {"volume": -0.54, "a": -0.091}, "volume_above_measured_percent": -6.7, "vCPU_hours": 0.15, "longest_run": "Our DFT code, HSE06 single point with band energies (2 atoms, 7×7×7 k-mesh, bands at 1 k-point): 27 s on 16 vCPUs (Intel Xeon)"}, {"method": "HSEsol", "program": "our DFT code", "values": {"volume": 7.78, "a": 3.964}, "minus_measured": {"volume": -0.39, "a": -0.064}, "volume_above_measured_percent": -4.7, "vCPU_hours": 0.062, "longest_run": "Our DFT code, HSEsol single point with band energies (2 atoms, 7×7×7 k-mesh, bands at 1 k-point): 9 s on 16 vCPUs (Intel Xeon)"}, {"method": "PBE0", "program": "our DFT code", "values": {"volume": 8.05, "a": 4.009}, "minus_measured": {"volume": -0.12, "a": -0.019}, "volume_above_measured_percent": -1.4, "vCPU_hours": 0.057, "longest_run": "Our DFT code, PBE0 single point with band energies (2 atoms, 7×7×7 k-mesh, bands at 1 k-point): 6 s on 16 vCPUs (Intel Xeon)"}, {"method": "r²SCAN0", "program": "our DFT code", "values": {"volume": 7.75, "a": 3.957}, "minus_measured": {"volume": -0.42, "a": -0.071}, "volume_above_measured_percent": -5.2, "vCPU_hours": 0.12, "longest_run": "Our DFT code, r²SCAN0 relaxation (2 atoms, 6×6×6 k-mesh, 4 steps): 16 s on 16 vCPUs (Intel Xeon)"}, {"method": "r²SCANh", "program": "our DFT code", "values": {"volume": 7.86, "a": 3.977}, "minus_measured": {"volume": -0.31, "a": -0.051}, "volume_above_measured_percent": -3.7, "vCPU_hours": 0.038, "longest_run": "Our DFT code, r²SCANh relaxation (2 atoms, 6×6×6 k-mesh, 4 steps): 4 s on 16 vCPUs (Intel Xeon)"}], "quantum Monte Carlo and coupled clusters": [{"method": "AFQMC", "program": "Our DFT code; VASP 6.6.1", "structure_from": "r²SCAN", "calculation": "AFQMC on the volume", "qualified_as": {"volume": "in a supercell of 8 atoms, carried to the infinite crystal by the RPA"}, "uncertainty_of_the_calculation": {"volume": 0.11}, "notes": ["Our DFT code calculated the energy by auxiliary-field quantum Monte Carlo (AFQMC) at 7.18, 7.94 and 8.77 Å³ per atom, in a supercell of 8 atoms at one k-point, with a basis made from PBEsol's orbitals. VASP carried it to the infinite crystal by the random-phase approximation (RPA) on Hartree–Fock orbitals."], "values": {"volume": 7.99}, "minus_measured": {"volume": -0.18}}]}, "without_a_value": [{"methods": ["revTPSS in VASP"], "why": "Our set-up doesn't run it."}, {"methods": ["r²SCAN-L in VASP"], "why": "Our set-up doesn't run it."}, {"methods": ["OFR2 in VASP"], "why": "Our set-up doesn't run it."}]}